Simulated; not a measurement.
{"formula": "AlBr3", "space_group": "P2_1/c", "property": "cell", "units": {"volume": "Å³ per atom", "a": "Å", "b": "Å", "c": "Å", "β": "degrees"}, "notes": ["The measured volume is a single paper's, mostly at room temperature, and other papers' can differ from it by 1 or 2%.", "A calculated cell leaves out zero-point and thermal expansion, unless its method names them.", "The starting structure is a measured one from the Crystallography Open Database, with 16 atoms in the primitive cell.", "The measured cell has been carried to the calculated one's setting, which needn't be its paper's.", "A method without structure_from relaxed the crystal itself. Its time sums all of its runs on this crystal, with any search of magnetic orders. A method with structure_from starts from that ground state, whose runs its time leaves out, and so does one with relaxed_again_from, which then relaxes the crystal by its own method. Runs on elements and free atoms, which many crystals share, are mostly left out too. Machines differ, so like runs' times can differ severalfold. K-points are counted before symmetry."], "notes_on_several_methods": [{"methods": ["MACE-MPA-0 (a learned potential that was trained on PBE), at its own relaxed structure and not DFT's", "PET-MAD (a learned potential that was trained on r²SCAN), at its own relaxed structure and not DFT's", "PET-OMat (a learned potential that was trained on PBE), at its own relaxed structure and not DFT's", "PET-OMATPES (a learned potential that was trained on r²SCAN), at its own relaxed structure and not DFT's"], "note": "If its parts are held together only weakly, the volume can be far off, since the energy then changes little with the gaps between them and no potential has dispersion."}], "caution": "Some of these results are doubtful; see the notes after them.", "measured": [{"quantity": "volume", "value": 34.16, "conditions": "at 293 K", "source": "Acta Chemica Scandinavica, 1997; COD 1557154"}, {"quantity": "a", "value": 7.525, "conditions": "at 293 K", "source": "Acta Chemica Scandinavica, 1997; COD 1557154"}, {"quantity": "b", "value": 7.095, "conditions": "at 293 K", "source": "Acta Chemica Scandinavica, 1997; COD 1557154"}, {"quantity": "c", "value": 10.301, "conditions": "at 293 K", "source": "Acta Chemica Scandinavica, 1997; COD 1557154"}, {"quantity": "β", "value": 96.45, "conditions": "at 293 K", "source": "Acta Chemica Scandinavica, 1997; COD 1557154"}], "calculated": {"learned potentials": [{"method": "MACE-MPA-0 (a learned potential that was trained on PBE), at its own relaxed structure and not DFT's", "program": "UPET 0.3.1; MACE 0.3.16; ASE 3.30", "calculation": "a look by learned potentials", "values": {"volume": 44.55}, "minus_measured": {"volume": 10.39}, "vCPU_hours": 0.27, "longest_run": "The learned potentials MACE-MPA-0, PET-MAD, PET-OMat and PET-OMATPES, relaxation in each (16 atoms): 45 s on 4 vCPUs (Intel Xeon)", "time_is_shared_with": ["PET-MAD", "PET-OMATPES", "PET-OMat"]}, {"method": "PET-MAD (a learned potential that was trained on r²SCAN), at its own relaxed structure and not DFT's", "program": "UPET 0.3.1; MACE 0.3.16; ASE 3.30", "calculation": "a look by learned potentials", "values": {"volume": 35.38}, "minus_measured": {"volume": 1.22}, "vCPU_hours": 0.27, "longest_run": "The learned potentials MACE-MPA-0, PET-MAD, PET-OMat and PET-OMATPES, relaxation in each (16 atoms): 45 s on 4 vCPUs (Intel Xeon)", "time_is_shared_with": ["PET-OMATPES", "PET-OMat", "MACE-MPA-0"]}, {"method": "PET-OMat (a learned potential that was trained on PBE), at its own relaxed structure and not DFT's", "program": "UPET 0.3.1; MACE 0.3.16; ASE 3.30", "calculation": "a look by learned potentials", "values": {"volume": 47.17}, "minus_measured": {"volume": 13.01}, "vCPU_hours": 0.27, "longest_run": "The learned potentials MACE-MPA-0, PET-MAD, PET-OMat and PET-OMATPES, relaxation in each (16 atoms): 45 s on 4 vCPUs (Intel Xeon)", "time_is_shared_with": ["PET-MAD", "PET-OMATPES", "MACE-MPA-0"]}, {"method": "PET-OMATPES (a learned potential that was trained on r²SCAN), at its own relaxed structure and not DFT's", "program": "UPET 0.3.1; MACE 0.3.16; ASE 3.30", "calculation": "a look by learned potentials", "values": {"volume": 34.55}, "minus_measured": {"volume": 0.39}, "vCPU_hours": 0.27, "longest_run": "The learned potentials MACE-MPA-0, PET-MAD, PET-OMat and PET-OMATPES, relaxation in each (16 atoms): 45 s on 4 vCPUs (Intel Xeon)", "time_is_shared_with": ["PET-MAD", "PET-OMat", "MACE-MPA-0"]}], "the local density approximation": [{"method": "LDA", "program": "our DFT code", "values": {"volume": 29.2, "a": 7.118, "b": 6.751, "c": 9.774, "β": 95.84}, "minus_measured": {"volume": -4.96, "a": -0.407, "b": -0.344, "c": -0.527, "β": -0.61}, "volume_above_measured_percent": -14.5, "vCPU_hours": 0.094, "longest_run": "Our DFT code, LDA relaxation (16 atoms, 18 k-points, 9 steps): 16 s on 4 vCPUs (Intel Xeon)"}], "GGAs": [{"method": "AM05", "program": "VASP 6.6.1", "caution": "Some of these results are doubtful; see the notes after them.", "values": {"volume": 112.29}, "minus_measured": {"volume": 78.13}, "volume_above_measured_percent": 228.8}, {"method": "BLYP", "program": "our DFT code", "caution": "Some of these results are doubtful; see the notes after them.", "values": {"volume": 152.32}, "minus_measured": {"volume": 118.16}, "volume_above_measured_percent": 346.0, "vCPU_hours": 0.33, "longest_run": "Our DFT code, BLYP relaxation (16 atoms, 18 k-points, 25 steps): 1.9 min on 4 vCPUs (AMD EPYC)"}, {"method": "PBE", "program": "VASP 6.6.1", "caution": "Some of these results are doubtful; see the notes after them.", "values": {"volume": 47.29, "a": 7.799, "b": 10.102, "c": 9.664, "β": 96.46}, "minus_measured": {"volume": 13.13, "a": 0.274, "b": 3.007, "c": -0.637, "β": 0.01}, "volume_above_measured_percent": 38.5}, {"method": "PBE", "program": "our DFT code", "caution": "Some of these results are doubtful; see the notes after them.", "values": {"volume": 47.42, "a": 7.775, "b": 10.193, "c": 9.636, "β": 96.54}, "minus_measured": {"volume": 13.26, "a": 0.25, "b": 3.098, "c": -0.665, "β": 0.09}, "volume_above_measured_percent": 38.8, "vCPU_hours": 0.14, "longest_run": "Our DFT code, PBE relaxation (16 atoms, 18 k-points, 16 steps): 30 s on 4 vCPUs (AMD EPYC)"}, {"method": "PBEsol", "program": "our DFT code", "caution": "Some of these results are doubtful; see the notes after them.", "values": {"volume": 39.3}, "minus_measured": {"volume": 5.14}, "volume_above_measured_percent": 15.1, "vCPU_hours": 0.15, "longest_run": "Our DFT code, PBEsol relaxation (16 atoms, 18 k-points, 16 steps): 36 s on 4 vCPUs (Intel Xeon)"}, {"method": "PBEsol", "program": "VASP 6.6.1", "caution": "Some of these results are doubtful; see the notes after them.", "values": {"volume": 39.27}, "minus_measured": {"volume": 5.11}, "volume_above_measured_percent": 15.0}, {"method": "revPBE", "program": "our DFT code", "caution": "Some of these results are doubtful; see the notes after them.", "values": {"volume": 67.94}, "minus_measured": {"volume": 33.78}, "volume_above_measured_percent": 98.9, "vCPU_hours": 0.2, "longest_run": "Our DFT code, revPBE relaxation (16 atoms, 18 k-points, 23 steps): 59 s on 4 vCPUs (AMD EPYC)"}, {"method": "RPBE", "program": "our DFT code", "caution": "Some of these results are doubtful; see the notes after them.", "values": {"volume": 56.82, "a": 8.396, "b": 9.325, "c": 11.697, "β": 96.95}, "minus_measured": {"volume": 22.66, "a": 0.871, "b": 2.23, "c": 1.396, "β": 0.5}, "volume_above_measured_percent": 66.4, "vCPU_hours": 0.17, "longest_run": "Our DFT code, RPBE relaxation (16 atoms, 18 k-points, 17 steps): 57 s on 4 vCPUs (Intel Xeon)"}], "GGAs with dispersion forces": [{"method": "BEEF-vdW", "program": "VASP 6.6.1", "values": {"volume": 38.45, "a": 7.951, "b": 7.297, "c": 10.697, "β": 97.62}, "minus_measured": {"volume": 4.29, "a": 0.426, "b": 0.202, "c": 0.396, "β": 1.17}, "volume_above_measured_percent": 12.6}, {"method": "optB86b-vdW", "program": "VASP 6.6.1", "values": {"volume": 32.17, "a": 7.455, "b": 6.906, "c": 10.067, "β": 96.7}, "minus_measured": {"volume": -1.99, "a": -0.07, "b": -0.189, "c": -0.234, "β": 0.25}, "volume_above_measured_percent": -5.8}, {"method": "optB88-vdW", "program": "VASP 6.6.1", "values": {"volume": 32.33, "a": 7.5, "b": 6.895, "c": 10.074, "β": 96.77}, "minus_measured": {"volume": -1.83, "a": -0.025, "b": -0.2, "c": -0.227, "β": 0.32}, "volume_above_measured_percent": -5.3}, {"method": "PBE+D3", "program": "our DFT code", "values": {"volume": 32.82, "a": 7.466, "b": 6.985, "c": 10.138, "β": 96.61}, "minus_measured": {"volume": -1.34, "a": -0.059, "b": -0.11, "c": -0.163, "β": 0.16}, "volume_above_measured_percent": -3.9, "vCPU_hours": 0.078, "longest_run": "Our DFT code, PBE+D3 single point (16 atoms, 18 k-points, spin-polarised): 14 s on 4 vCPUs (Intel Xeon)"}, {"method": "rev-vdW-DF2", "program": "VASP 6.6.1", "values": {"volume": 32.4, "a": 7.48, "b": 6.917, "c": 10.09, "β": 96.73}, "minus_measured": {"volume": -1.76, "a": -0.045, "b": -0.178, "c": -0.211, "β": 0.28}, "volume_above_measured_percent": -5.1}, {"method": "revPBE+D3", "program": "our DFT code", "values": {"volume": 31.85, "a": 7.429, "b": 6.895, "c": 10.018, "β": 96.68}, "minus_measured": {"volume": -2.31, "a": -0.096, "b": -0.2, "c": -0.283, "β": 0.23}, "volume_above_measured_percent": -6.7, "vCPU_hours": 0.084, "longest_run": "Our DFT code, revPBE+D3 relaxation (16 atoms, 18 k-points, 8 steps): 12 s on 4 vCPUs (AMD EPYC)"}, {"method": "rVV10", "program": "VASP 6.6.1", "values": {"volume": 32.04, "a": 7.49, "b": 6.865, "c": 10.037, "β": 96.65}, "minus_measured": {"volume": -2.12, "a": -0.035, "b": -0.23, "c": -0.264, "β": 0.2}, "volume_above_measured_percent": -6.2}, {"method": "vdW-DF-cx", "program": "VASP 6.6.1", "values": {"volume": 33.25, "a": 7.446, "b": 7.052, "c": 10.199, "β": 96.56}, "minus_measured": {"volume": -0.91, "a": -0.079, "b": -0.043, "c": -0.102, "β": 0.11}, "volume_above_measured_percent": -2.6}, {"method": "vdW-DF2", "program": "VASP 6.6.1", "values": {"volume": 35.28, "a": 7.783, "b": 7.052, "c": 10.361, "β": 97.03}, "minus_measured": {"volume": 1.12, "a": 0.258, "b": -0.043, "c": 0.06, "β": 0.58}, "volume_above_measured_percent": 3.3}, {"method": "vdW-DF3-opt2", "program": "VASP 6.6.1", "values": {"volume": 31.5, "a": 7.417, "b": 6.848, "c": 9.991, "β": 96.65}, "minus_measured": {"volume": -2.66, "a": -0.108, "b": -0.247, "c": -0.31, "β": 0.2}, "volume_above_measured_percent": -7.8}], "meta-GGAs": [{"method": "LAK", "program": "VASP 6.6.1", "values": {"volume": 32.93, "a": 7.56, "b": 6.922, "c": 10.144, "β": 97.01}, "minus_measured": {"volume": -1.23, "a": 0.035, "b": -0.173, "c": -0.157, "β": 0.56}, "volume_above_measured_percent": -3.6}, {"method": "MS2", "program": "VASP 6.6.1", "caution": "Some of these results are doubtful; see the notes after them.", "values": {"volume": 41.53}, "minus_measured": {"volume": 7.37}, "volume_above_measured_percent": 21.6}, {"method": "OFR2", "program": "VASP 6.6.1", "values": {"volume": 32.4, "a": 7.394, "b": 6.972, "c": 10.124, "β": 96.67}, "minus_measured": {"volume": -1.76, "a": -0.131, "b": -0.123, "c": -0.177, "β": 0.22}, "volume_above_measured_percent": -5.1}, {"method": "revTPSS", "program": "VASP 6.6.1", "caution": "Some of these results are doubtful; see the notes after them.", "values": {"volume": 52.84, "a": 7.683, "b": 10.629, "c": 10.394, "β": 95.03}, "minus_measured": {"volume": 18.68, "a": 0.158, "b": 3.534, "c": 0.093, "β": -1.42}, "volume_above_measured_percent": 54.7}, {"method": "r²SCAN", "program": "our DFT code", "values": {"volume": 35.51, "a": 7.591, "b": 7.216, "c": 10.45, "β": 97}, "minus_measured": {"volume": 1.35, "a": 0.066, "b": 0.121, "c": 0.149, "β": 0.55}, "volume_above_measured_percent": 4.0, "vCPU_hours": 0.12, "longest_run": "Our DFT code, r²SCAN single point (16 atoms, 18 k-points, spin-polarised): 16 s on 4 vCPUs (Intel Xeon)"}, {"method": "r²SCAN", "program": "VASP 6.6.1", "values": {"volume": 35.42, "a": 7.584, "b": 7.207, "c": 10.445, "β": 97}, "minus_measured": {"volume": 1.26, "a": 0.059, "b": 0.112, "c": 0.144, "β": 0.55}, "volume_above_measured_percent": 3.7}, {"method": "r²SCAN", "program": "ABINIT 10.8.3", "values": {"volume": 35.46, "a": 7.587, "b": 7.208, "c": 10.452, "β": 97}, "minus_measured": {"volume": 1.3, "a": 0.062, "b": 0.113, "c": 0.151, "β": 0.55}, "volume_above_measured_percent": 3.8}, {"method": "r²SCAN+D3", "program": "our DFT code", "values": {"volume": 32.73, "a": 7.478, "b": 6.952, "c": 10.146, "β": 96.86}, "minus_measured": {"volume": -1.43, "a": -0.047, "b": -0.143, "c": -0.155, "β": 0.41}, "volume_above_measured_percent": -4.2, "vCPU_hours": 0.11, "longest_run": "Our DFT code, r²SCAN+D3 single point (16 atoms, 18 k-points, spin-polarised): 17 s on 4 vCPUs (Intel Xeon)"}, {"method": "r²SCAN+D4", "program": "our DFT code", "values": {"volume": 33.19, "a": 7.501, "b": 6.993, "c": 10.199, "β": 96.9}, "minus_measured": {"volume": -0.97, "a": -0.024, "b": -0.102, "c": -0.102, "β": 0.45}, "volume_above_measured_percent": -2.8, "vCPU_hours": 0.12, "longest_run": "Our DFT code, r²SCAN+D4 single point (16 atoms, 18 k-points, spin-polarised): 18 s on 4 vCPUs (Intel Xeon)"}, {"method": "r²SCAN+rVV10", "program": "our DFT code", "values": {"volume": 32.03, "a": 7.436, "b": 6.894, "c": 10.069, "β": 96.84}, "minus_measured": {"volume": -2.13, "a": -0.089, "b": -0.201, "c": -0.232, "β": 0.39}, "volume_above_measured_percent": -6.2, "vCPU_hours": 0.12, "longest_run": "Our DFT code, r²SCAN+rVV10 single point with band energies (16 atoms, 18 k-points, bands at 5 k-points): 11 s on 4 vCPUs (Intel Xeon)"}, {"method": "r²SCAN-L", "program": "VASP 6.6.1", "values": {"volume": 34.3, "a": 7.541, "b": 7.097, "c": 10.331, "β": 96.96}, "minus_measured": {"volume": 0.14, "a": 0.016, "b": 0.002, "c": 0.03, "β": 0.51}, "volume_above_measured_percent": 0.4}, {"method": "SCAN", "program": "VASP 6.6.1", "values": {"volume": 34.25, "a": 7.528, "b": 7.109, "c": 10.317, "β": 96.97}, "minus_measured": {"volume": 0.09, "a": 0.003, "b": 0.014, "c": 0.016, "β": 0.52}, "volume_above_measured_percent": 0.3}], "hybrid functionals": [{"method": "B3LYP", "program": "our DFT code", "caution": "Some of these results are doubtful; see the notes after them.", "values": {"volume": 119.31}, "minus_measured": {"volume": 85.15}, "volume_above_measured_percent": 249.3, "vCPU_hours": 2.0, "longest_run": "Our DFT code, B3LYP relaxation (16 atoms, 8 k-points, 20 steps): 5.0 min on 16 vCPUs (Intel Xeon)"}, {"method": "HSE06", "program": "our DFT code", "caution": "Some of these results are doubtful; see the notes after them.", "values": {"volume": 46.15, "a": 7.666, "b": 10.342, "c": 9.363, "β": 95.95}, "minus_measured": {"volume": 11.99, "a": 0.141, "b": 3.247, "c": -0.938, "β": -0.5}, "volume_above_measured_percent": 35.1, "vCPU_hours": 0.64, "longest_run": "Our DFT code, HSE06 relaxation (16 atoms, 8 k-points, 15 steps): 87 s on 16 vCPUs (Intel Xeon)"}, {"method": "HSE06+D3", "program": "our DFT code", "values": {"volume": 31.56, "a": 7.395, "b": 6.876, "c": 9.997, "β": 96.56}, "minus_measured": {"volume": -2.6, "a": -0.13, "b": -0.219, "c": -0.304, "β": 0.11}, "volume_above_measured_percent": -7.6, "vCPU_hours": 0.3, "longest_run": "Our DFT code, HSE06+D3 relaxation (16 atoms, 8 k-points, 5 steps): 26 s on 16 vCPUs (AMD EPYC)"}, {"method": "HSEsol", "program": "our DFT code", "caution": "Some of these results are doubtful; see the notes after them.", "values": {"volume": 40.07}, "minus_measured": {"volume": 5.91}, "volume_above_measured_percent": 17.3, "vCPU_hours": 7.7, "longest_run": "Our DFT code, HSEsol relaxation (16 atoms, 8 k-points, 36 steps): 26 min on 16 vCPUs (Intel Xeon)"}, {"method": "PBE0", "program": "our DFT code", "caution": "Some of these results are doubtful; see the notes after them.", "values": {"volume": 46.26, "a": 7.664, "b": 10.33, "c": 9.4, "β": 95.86}, "minus_measured": {"volume": 12.1, "a": 0.139, "b": 3.235, "c": -0.901, "β": -0.59}, "volume_above_measured_percent": 35.5, "vCPU_hours": 0.7, "longest_run": "Our DFT code, PBE0 relaxation (16 atoms, 8 k-points, 15 steps): 88 s on 16 vCPUs (AMD EPYC)"}, {"method": "r²SCAN0", "program": "our DFT code", "values": {"volume": 35.46, "a": 7.579, "b": 7.22, "c": 10.447, "β": 96.99}, "minus_measured": {"volume": 1.3, "a": 0.054, "b": 0.125, "c": 0.146, "β": 0.54}, "volume_above_measured_percent": 3.8, "vCPU_hours": 0.32, "longest_run": "Our DFT code, r²SCAN0 relaxation (16 atoms, 8 k-points, 4 steps): 28 s on 16 vCPUs (AMD EPYC)"}, {"method": "r²SCANh", "program": "our DFT code", "values": {"volume": 35.5, "a": 7.586, "b": 7.218, "c": 10.45, "β": 97}, "minus_measured": {"volume": 1.34, "a": 0.061, "b": 0.123, "c": 0.149, "β": 0.55}, "volume_above_measured_percent": 3.9, "vCPU_hours": 0.31, "longest_run": "Our DFT code, r²SCANh relaxation (16 atoms, 8 k-points, 4 steps): 28 s on 16 vCPUs (Intel Xeon)"}]}, "notes_on_the_results": {"notes_on_several_methods": [{"methods": ["AM05", "BLYP", "PBE", "PBEsol", "revPBE", "RPBE", "MS2", "revTPSS", "B3LYP", "HSE06", "HSEsol", "PBE0"], "note": "Its relaxation moved far from the starting structure, so its bonding may differ from the real crystal's."}, {"methods": ["AM05", "BLYP", "PBE", "revPBE", "RPBE", "MS2", "revTPSS", "B3LYP", "HSE06", "PBE0"], "note": "Its layers, chains or molecules are all but unbound in this functional, so its volume probably depends on where the relaxation stopped."}]}}